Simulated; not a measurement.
{"formula": "MgCr2O4", "space_group": "Fd-3m", "property": "cell", "units": {"volume": "Å³ per atom", "a": "Å"}, "notes": ["The measured volume is a single paper's, mostly at room temperature, and other papers' can differ from it by 1 or 2%.", "A calculated cell leaves out zero-point and thermal expansion, unless its method names them.", "The starting structure is a measured one from the Crystallography Open Database, with 14 atoms in the primitive cell.", "The ground states with a U are in r²SCAN+U (U = 1 eV on Cr) and PBE+U (U = 2.8 eV on Cr).", "Each ground state has the lowest of a few collinear magnetic orders, which needn't be the real crystal's.", "A method without structure_from relaxed the crystal itself. Its time sums all of its runs on this crystal, with any search of magnetic orders. A method with structure_from starts from that ground state, whose runs its time leaves out, and so does one with relaxed_again_from, which then relaxes the crystal by its own method. Runs on elements and free atoms, which many crystals share, are mostly left out too. Machines differ, so like runs' times can differ severalfold. K-points are counted before symmetry."], "measured": [{"quantity": "volume", "value": 10.32, "conditions": "at an unlisted temperature", "source": "Tarantino et al., IUCrJ, 2016; COD 1543900"}, {"quantity": "a", "value": 8.329, "conditions": "at an unlisted temperature", "source": "Tarantino et al., IUCrJ, 2016; COD 1543900"}], "calculated": {"learned potentials": [{"method": "PET-OMATPES (a learned potential that was trained on r²SCAN), at its own relaxed structure and not DFT's", "program": "UPET 0.3.1; MACE 0.3.16; ASE 3.30", "calculation": "a look by learned potentials", "values": {"volume": 10.41}, "minus_measured": {"volume": 0.09}, "vCPU_hours": 0.23, "longest_run": "The learned potentials MACE-MPA-0, PET-MAD, PET-OMat and PET-OMATPES, relaxation in each (8 atoms): 48 s on 4 vCPUs (AMD EPYC)"}], "the local density approximation": [{"method": "LDA", "program": "our DFT code", "values": {"volume": 9.81, "a": 8.191}, "minus_measured": {"volume": -0.51, "a": -0.138}, "volume_above_measured_percent": -4.9, "magnetic_order": "antiferromagnetic", "vCPU_hours": 0.72, "longest_run": "Our DFT code, LDA single point with band energies (28 atoms, 150 k-points, bands at 23 k-points, spin-polarised): 34 s on 16 vCPUs (AMD EPYC)"}], "GGAs": [{"method": "AM05", "program": "VASP 6.6.1", "values": {"volume": 10.21, "a": 8.299}, "minus_measured": {"volume": -0.11, "a": -0.03}, "volume_above_measured_percent": -1.1, "magnetic_order": "antiferromagnetic"}, {"method": "BLYP", "program": "our DFT code", "values": {"volume": 10.81, "a": 8.46}, "minus_measured": {"volume": 0.49, "a": 0.131}, "volume_above_measured_percent": 4.8, "magnetic_order": "antiferromagnetic", "vCPU_hours": 0.49, "longest_run": "Our DFT code, BLYP single point with band energies (28 atoms, 150 k-points, bands at 65 k-points, spin-polarised): 23 s on 16 vCPUs (AMD EPYC)"}, {"method": "PBE", "program": "VASP 6.6.1", "values": {"volume": 10.55, "a": 8.39}, "minus_measured": {"volume": 0.23, "a": 0.061}, "volume_above_measured_percent": 2.2, "magnetic_order": "antiferromagnetic"}, {"method": "PBE", "program": "our DFT code", "values": {"volume": 10.54, "a": 8.387}, "minus_measured": {"volume": 0.22, "a": 0.058}, "volume_above_measured_percent": 2.1, "magnetic_order": "antiferromagnetic", "vCPU_hours": 0.53, "longest_run": "Our DFT code, PBE single point with band energies (28 atoms, 150 k-points, bands at 65 k-points, spin-polarised): 46 s on 16 vCPUs (Intel Xeon)"}, {"method": "PBEsol", "program": "our DFT code", "values": {"volume": 10.18, "a": 8.291}, "minus_measured": {"volume": -0.14, "a": -0.038}, "volume_above_measured_percent": -1.4, "magnetic_order": "antiferromagnetic", "vCPU_hours": 0.5, "longest_run": "Our DFT code, PBEsol single point with band energies (28 atoms, 150 k-points, bands at 65 k-points, spin-polarised): 38 s on 16 vCPUs (Intel Xeon)"}, {"method": "PBEsol", "program": "VASP 6.6.1", "values": {"volume": 10.19, "a": 8.294}, "minus_measured": {"volume": -0.13, "a": -0.035}, "volume_above_measured_percent": -1.3, "magnetic_order": "antiferromagnetic"}, {"method": "revPBE", "program": "our DFT code", "values": {"volume": 10.77, "a": 8.449}, "minus_measured": {"volume": 0.45, "a": 0.12}, "volume_above_measured_percent": 4.4, "magnetic_order": "antiferromagnetic", "vCPU_hours": 0.65, "longest_run": "Our DFT code, revPBE single point with band energies (28 atoms, 150 k-points, bands at 65 k-points, spin-polarised): 49 s on 16 vCPUs (Intel Xeon)"}, {"method": "RPBE", "program": "our DFT code", "values": {"volume": 10.85, "a": 8.469}, "minus_measured": {"volume": 0.53, "a": 0.14}, "volume_above_measured_percent": 5.1, "magnetic_order": "antiferromagnetic", "vCPU_hours": 0.55, "longest_run": "Our DFT code, RPBE single point with band energies (28 atoms, 150 k-points, bands at 65 k-points, spin-polarised): 46 s on 16 vCPUs (Intel Xeon)"}], "GGAs with dispersion forces": [{"method": "BEEF-vdW", "program": "VASP 6.6.1", "values": {"volume": 10.72, "a": 8.436}, "minus_measured": {"volume": 0.4, "a": 0.107}, "volume_above_measured_percent": 3.9, "magnetic_order": "antiferromagnetic"}, {"method": "optB86b-vdW", "program": "VASP 6.6.1", "values": {"volume": 10.36, "a": 8.34}, "minus_measured": {"volume": 0.04, "a": 0.011}, "volume_above_measured_percent": 0.4, "magnetic_order": "antiferromagnetic"}, {"method": "optB88-vdW", "program": "VASP 6.6.1", "values": {"volume": 10.44, "a": 8.361}, "minus_measured": {"volume": 0.12, "a": 0.032}, "volume_above_measured_percent": 1.1, "magnetic_order": "antiferromagnetic"}, {"method": "PBE+D3", "program": "our DFT code", "values": {"volume": 10.34, "a": 8.334}, "minus_measured": {"volume": 0.02, "a": 0.005}, "volume_above_measured_percent": 0.2, "magnetic_order": "antiferromagnetic", "vCPU_hours": 0.52, "longest_run": "Our DFT code, PBE+D3 single point with band energies (28 atoms, 150 k-points, bands at 65 k-points, spin-polarised): 47 s on 16 vCPUs (Intel Xeon)"}, {"method": "rev-vdW-DF2", "program": "VASP 6.6.1", "values": {"volume": 10.37, "a": 8.342}, "minus_measured": {"volume": 0.05, "a": 0.013}, "volume_above_measured_percent": 0.5, "magnetic_order": "antiferromagnetic"}, {"method": "revPBE+D3", "program": "our DFT code", "values": {"volume": 10.36, "a": 8.34}, "minus_measured": {"volume": 0.04, "a": 0.011}, "volume_above_measured_percent": 0.4, "magnetic_order": "antiferromagnetic", "vCPU_hours": 0.45, "longest_run": "Our DFT code, revPBE+D3 single point with band energies (28 atoms, 150 k-points, bands at 65 k-points, spin-polarised): 22 s on 16 vCPUs (AMD EPYC)"}, {"method": "rVV10", "program": "VASP 6.6.1", "values": {"volume": 10.63, "a": 8.413}, "minus_measured": {"volume": 0.31, "a": 0.084}, "volume_above_measured_percent": 3.1, "magnetic_order": "antiferromagnetic"}, {"method": "vdW-DF-cx", "program": "VASP 6.6.1", "values": {"volume": 10.29, "a": 8.322}, "minus_measured": {"volume": -0.03, "a": -0.007}, "volume_above_measured_percent": -0.3, "magnetic_order": "antiferromagnetic"}, {"method": "vdW-DF2", "program": "VASP 6.6.1", "values": {"volume": 11.01, "a": 8.51}, "minus_measured": {"volume": 0.69, "a": 0.181}, "volume_above_measured_percent": 6.7, "magnetic_order": "antiferromagnetic"}, {"method": "vdW-DF3-opt2", "program": "VASP 6.6.1", "values": {"volume": 10.32, "a": 8.33}, "minus_measured": {"volume": 0.0, "a": 0.001}, "volume_above_measured_percent": 0.0, "magnetic_order": "antiferromagnetic"}], "meta-GGAs": [{"method": "LAK", "program": "VASP 6.6.1", "values": {"volume": 10.57, "a": 8.397}, "minus_measured": {"volume": 0.25, "a": 0.068}, "volume_above_measured_percent": 2.5, "magnetic_order": "antiferromagnetic"}, {"method": "MS2", "program": "VASP 6.6.1", "values": {"volume": 10.31, "a": 8.328}, "minus_measured": {"volume": -0.01, "a": -0.001}, "volume_above_measured_percent": -0.1, "magnetic_order": "antiferromagnetic"}, {"method": "revTPSS", "program": "VASP 6.6.1", "values": {"volume": 10.39, "a": 8.348}, "minus_measured": {"volume": 0.07, "a": 0.019}, "volume_above_measured_percent": 0.7, "magnetic_order": "antiferromagnetic"}, {"method": "r²SCAN", "program": "our DFT code", "values": {"volume": 10.33, "a": 8.332}, "minus_measured": {"volume": 0.01, "a": 0.003}, "volume_above_measured_percent": 0.1, "magnetic_order": "antiferromagnetic", "vCPU_hours": 0.63, "longest_run": "Our DFT code, r²SCAN single point with band energies (28 atoms, 150 k-points, bands at 19 k-points, spin-polarised): 41 s on 16 vCPUs (Intel Xeon)"}, {"method": "r²SCAN", "program": "VASP 6.6.1", "values": {"volume": 10.33, "a": 8.331}, "minus_measured": {"volume": 0.01, "a": 0.002}, "volume_above_measured_percent": 0.1, "magnetic_order": "antiferromagnetic"}, {"method": "r²SCAN", "program": "ABINIT 10.8.3", "values": {"volume": 10.36, "a": 8.341}, "minus_measured": {"volume": 0.04, "a": 0.012}, "volume_above_measured_percent": 0.4, "magnetic_order": "antiferromagnetic"}, {"method": "r²SCAN+D3", "program": "our DFT code", "values": {"volume": 10.24, "a": 8.308}, "minus_measured": {"volume": -0.08, "a": -0.021}, "volume_above_measured_percent": -0.7, "magnetic_order": "antiferromagnetic", "vCPU_hours": 0.64, "longest_run": "Our DFT code, r²SCAN+D3 single point with band energies (28 atoms, 150 k-points, bands at 65 k-points, spin-polarised): 63 s on 16 vCPUs (AMD EPYC)"}, {"method": "r²SCAN+D4", "program": "our DFT code", "values": {"volume": 10.64, "a": 8.416}, "minus_measured": {"volume": 0.32, "a": 0.087}, "volume_above_measured_percent": 3.2, "magnetic_order": "antiferromagnetic", "vCPU_hours": 0.45, "longest_run": "Our DFT code, r²SCAN+D4 single point with band energies (28 atoms, 150 k-points, bands at 65 k-points, spin-polarised): 25 s on 16 vCPUs (AMD EPYC)"}, {"method": "r²SCAN+rVV10", "program": "our DFT code", "values": {"volume": 10.26, "a": 8.313}, "minus_measured": {"volume": -0.06, "a": -0.016}, "volume_above_measured_percent": -0.6, "magnetic_order": "antiferromagnetic", "vCPU_hours": 0.49, "longest_run": "Our DFT code, r²SCAN+rVV10 single point with band energies (28 atoms, 150 k-points, bands at 65 k-points, spin-polarised): 41 s on 16 vCPUs (Intel Xeon)"}, {"method": "SCAN", "program": "VASP 6.6.1", "values": {"volume": 10.26, "a": 8.314}, "minus_measured": {"volume": -0.06, "a": -0.015}, "volume_above_measured_percent": -0.5, "magnetic_order": "antiferromagnetic"}], "functionals with a Hubbard U": [{"method": "PBE+U", "program": "our DFT code", "values": {"volume": 10.71, "a": 8.433}, "minus_measured": {"volume": 0.39, "a": 0.104}, "volume_above_measured_percent": 3.8, "magnetic_order": "antiferromagnetic", "vCPU_hours": 0.61, "longest_run": "Our DFT code, PBE+U single point with band energies (28 atoms, 216 k-points, bands at 64 k-points, spin-polarised): 48 s on 16 vCPUs (Intel Xeon)"}, {"method": "r²SCAN+U", "program": "our DFT code", "values": {"volume": 10.38, "a": 8.346}, "minus_measured": {"volume": 0.06, "a": 0.017}, "volume_above_measured_percent": 0.6, "magnetic_order": "antiferromagnetic", "vCPU_hours": 0.64, "longest_run": "Our DFT code, r²SCAN+U single point with band energies (28 atoms, 150 k-points, bands at 65 k-points, spin-polarised): 52 s on 16 vCPUs (Intel Xeon)"}], "hybrid functionals": [{"method": "B3LYP", "program": "our DFT code", "values": {"volume": 10.53, "a": 8.386}, "minus_measured": {"volume": 0.21, "a": 0.057}, "volume_above_measured_percent": 2.1, "magnetic_order": "antiferromagnetic", "vCPU_hours": 3.5, "longest_run": "Our DFT code, B3LYP relaxation (28 atoms, 32 k-points, spin-polarised, 5 steps): 3.6 min on 16 vCPUs (Intel Xeon)"}, {"method": "HSE06", "program": "our DFT code", "values": {"volume": 10.3, "a": 8.323}, "minus_measured": {"volume": -0.02, "a": -0.006}, "volume_above_measured_percent": -0.2, "magnetic_order": "antiferromagnetic", "vCPU_hours": 3.4, "longest_run": "Our DFT code, HSE06 single point (28 atoms, 32 k-points, spin-polarised): 3.6 min on 16 vCPUs (AMD EPYC)"}, {"method": "HSE06+D3", "program": "our DFT code", "values": {"volume": 10.09, "a": 8.267}, "minus_measured": {"volume": -0.23, "a": -0.062}, "volume_above_measured_percent": -2.2, "magnetic_order": "antiferromagnetic", "vCPU_hours": 3.1, "longest_run": "Our DFT code, HSE06+D3 single point (28 atoms, 32 k-points, spin-polarised): 2.8 min on 16 vCPUs (AMD EPYC)"}, {"method": "HSEsol", "program": "our DFT code", "values": {"volume": 10.07, "a": 8.262}, "minus_measured": {"volume": -0.25, "a": -0.067}, "volume_above_measured_percent": -2.4, "magnetic_order": "antiferromagnetic", "vCPU_hours": 7.0, "longest_run": "Our DFT code, HSEsol relaxation (28 atoms, 32 k-points, spin-polarised, 5 steps): 10 min on 16 vCPUs (AMD EPYC)"}, {"method": "PBE0", "program": "our DFT code", "values": {"volume": 10.3, "a": 8.323}, "minus_measured": {"volume": -0.02, "a": -0.006}, "volume_above_measured_percent": -0.2, "magnetic_order": "antiferromagnetic", "vCPU_hours": 3.5, "longest_run": "Our DFT code, PBE0 single point (28 atoms, 32 k-points, spin-polarised): 5.0 min on 16 vCPUs (AMD EPYC)"}, {"method": "r²SCAN0", "program": "our DFT code", "values": {"volume": 10.19, "a": 8.294}, "minus_measured": {"volume": -0.13, "a": -0.035}, "volume_above_measured_percent": -1.2, "magnetic_order": "antiferromagnetic", "vCPU_hours": 4.2, "longest_run": "Our DFT code, r²SCAN0 single point (28 atoms, 32 k-points, spin-polarised): 5.2 min on 16 vCPUs (AMD EPYC)"}, {"method": "r²SCANh", "program": "our DFT code", "values": {"volume": 10.27, "a": 8.317}, "minus_measured": {"volume": -0.05, "a": -0.012}, "volume_above_measured_percent": -0.4, "magnetic_order": "antiferromagnetic", "vCPU_hours": 2.7, "longest_run": "Our DFT code, r²SCANh single point (28 atoms, 32 k-points, spin-polarised): 2.1 min on 16 vCPUs (AMD EPYC)"}]}, "without_a_value": [{"methods": ["r²SCAN-L in VASP"], "why": "Our set-up doesn't run it."}, {"methods": ["OFR2 in VASP"], "why": "Our set-up doesn't run it."}]}